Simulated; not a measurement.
{"formula": "TmAu2", "space_group": "I4/mmm", "property": "cell", "units": {"volume": "Å³ per atom", "a": "Å", "c": "Å"}, "notes": ["The measured volume is a single paper's, mostly at room temperature, and other papers' can differ from it by 1 or 2%.", "A calculated cell leaves out zero-point and thermal expansion, unless its method names them.", "The starting structure is a measured one from the Crystallography Open Database, with 3 atoms in the primitive cell.", "Our PAW files hold the 4f electrons of Tm in the core, as those of a trivalent ion, so its 4f moments and levels are left out unless a method treats that shell by name.", "A method without structure_from relaxed the crystal itself. Its time sums all of its runs on this crystal, with any search of magnetic orders. A method with structure_from starts from that ground state, whose runs its time leaves out, and so does one with relaxed_again_from, which then relaxes the crystal by its own method. Runs on elements and free atoms, which many crystals share, are mostly left out too. Machines differ, so like runs' times can differ severalfold. K-points are counted before symmetry."], "measured": [{"quantity": "volume", "value": 19.69, "conditions": "at an unlisted temperature", "source": "Atoji, The Journal of Chemical Physics, 1970; COD 1510472"}, {"quantity": "a", "value": 3.644, "conditions": "at an unlisted temperature", "source": "Atoji, The Journal of Chemical Physics, 1970; COD 1510472"}, {"quantity": "c", "value": 8.896, "conditions": "at an unlisted temperature", "source": "Atoji, The Journal of Chemical Physics, 1970; COD 1510472"}], "calculated": {"learned potentials": [{"method": "MACE-MPA-0 (a learned potential that was trained on PBE), at its own relaxed structure and not DFT's", "program": "UPET 0.3.1; MACE 0.3.16; ASE 3.30", "calculation": "a look by learned potentials", "values": {"volume": 20.7}, "minus_measured": {"volume": 1.01}, "vCPU_hours": 0.12, "longest_run": "The learned potentials MACE-MPA-0, PET-MAD, PET-OMat and PET-OMATPES, relaxation in each (1 atom): 28 s on 4 vCPUs (AMD EPYC)", "time_is_shared_with": ["PET-OMat"]}, {"method": "PET-OMat (a learned potential that was trained on PBE), at its own relaxed structure and not DFT's", "program": "UPET 0.3.1; MACE 0.3.16; ASE 3.30", "calculation": "a look by learned potentials", "values": {"volume": 20.51}, "minus_measured": {"volume": 0.82}, "vCPU_hours": 0.12, "longest_run": "The learned potentials MACE-MPA-0, PET-MAD, PET-OMat and PET-OMATPES, relaxation in each (1 atom): 28 s on 4 vCPUs (AMD EPYC)", "time_is_shared_with": ["MACE-MPA-0"]}], "the local density approximation": [{"method": "LDA", "program": "our DFT code", "values": {"volume": 18.87, "a": 3.596, "c": 8.758}, "minus_measured": {"volume": -0.82, "a": -0.048, "c": -0.138}, "volume_above_measured_percent": -4.1, "vCPU_hours": 0.066, "longest_run": "Our DFT code, LDA relaxation (3 atoms, 4,000 k-points, 5 steps): 26 s on 4 vCPUs (AMD EPYC)"}], "GGAs": [{"method": "AM05", "program": "VASP 6.6.1", "values": {"volume": 19.46, "a": 3.631, "c": 8.854}, "minus_measured": {"volume": -0.23, "a": -0.013, "c": -0.042}, "volume_above_measured_percent": -1.2}, {"method": "BLYP", "program": "our DFT code", "values": {"volume": 21.87, "a": 3.795, "c": 9.109}, "minus_measured": {"volume": 2.18, "a": 0.151, "c": 0.213}, "volume_above_measured_percent": 11.1, "vCPU_hours": 0.11, "longest_run": "Our DFT code, BLYP relaxation (3 atoms, 3,200 k-points, 7 steps): 37 s on 4 vCPUs (AMD EPYC)"}, {"method": "PBE", "program": "VASP 6.6.1", "values": {"volume": 20.54, "a": 3.702, "c": 8.994}, "minus_measured": {"volume": 0.85, "a": 0.058, "c": 0.098}, "volume_above_measured_percent": 4.3}, {"method": "PBE", "program": "our DFT code", "values": {"volume": 20.53, "a": 3.702, "c": 8.988}, "minus_measured": {"volume": 0.84, "a": 0.058, "c": 0.092}, "volume_above_measured_percent": 4.3, "vCPU_hours": 0.079, "longest_run": "Our DFT code, PBE relaxation (3 atoms, 600 k-points, 7 steps): 28 s on 4 vCPUs (Intel Xeon)"}, {"method": "PBEsol", "program": "our DFT code", "values": {"volume": 19.47, "a": 3.634, "c": 8.847}, "minus_measured": {"volume": -0.22, "a": -0.01, "c": -0.049}, "volume_above_measured_percent": -1.1, "vCPU_hours": 0.091, "longest_run": "Our DFT code, PBEsol relaxation (3 atoms, 3,888 k-points, 4 steps): 50 s on 4 vCPUs (Intel Xeon)"}, {"method": "PBEsol", "program": "VASP 6.6.1", "values": {"volume": 19.49, "a": 3.635, "c": 8.849}, "minus_measured": {"volume": -0.2, "a": -0.009, "c": -0.047}, "volume_above_measured_percent": -1.0}, {"method": "revPBE", "program": "our DFT code", "values": {"volume": 20.99, "a": 3.731, "c": 9.049}, "minus_measured": {"volume": 1.3, "a": 0.087, "c": 0.153}, "volume_above_measured_percent": 6.6, "vCPU_hours": 0.11, "longest_run": "Our DFT code, revPBE relaxation (3 atoms, 3,888 k-points, 4 steps): 60 s on 4 vCPUs (Intel Xeon)"}, {"method": "RPBE", "program": "our DFT code", "values": {"volume": 21.18, "a": 3.742, "c": 9.074}, "minus_measured": {"volume": 1.49, "a": 0.098, "c": 0.178}, "volume_above_measured_percent": 7.6, "vCPU_hours": 0.066, "longest_run": "Our DFT code, RPBE relaxation (3 atoms, 3,888 k-points, 4 steps): 24 s on 4 vCPUs (AMD EPYC)"}], "GGAs with dispersion forces": [{"method": "BEEF-vdW", "program": "VASP 6.6.1", "values": {"volume": 21.03, "a": 3.726, "c": 9.091}, "minus_measured": {"volume": 1.34, "a": 0.082, "c": 0.195}, "volume_above_measured_percent": 6.8}, {"method": "optB86b-vdW", "program": "VASP 6.6.1", "values": {"volume": 19.95, "a": 3.663, "c": 8.92}, "minus_measured": {"volume": 0.26, "a": 0.019, "c": 0.024}, "volume_above_measured_percent": 1.3}, {"method": "optB88-vdW", "program": "VASP 6.6.1", "values": {"volume": 20.41, "a": 3.694, "c": 8.972}, "minus_measured": {"volume": 0.72, "a": 0.05, "c": 0.076}, "volume_above_measured_percent": 3.7}, {"method": "PBE+D3", "program": "our DFT code", "values": {"volume": 19.72, "a": 3.645, "c": 8.905}, "minus_measured": {"volume": 0.03, "a": 0.001, "c": 0.009}, "volume_above_measured_percent": 0.2, "vCPU_hours": 0.074, "longest_run": "Our DFT code, PBE+D3 relaxation (3 atoms, 3,888 k-points, 6 steps): 31 s on 4 vCPUs (AMD EPYC)"}, {"method": "rev-vdW-DF2", "program": "VASP 6.6.1", "values": {"volume": 20.02, "a": 3.669, "c": 8.925}, "minus_measured": {"volume": 0.33, "a": 0.025, "c": 0.029}, "volume_above_measured_percent": 1.7}, {"method": "revPBE+D3", "program": "our DFT code", "values": {"volume": 19.46, "a": 3.624, "c": 8.891}, "minus_measured": {"volume": -0.23, "a": -0.02, "c": -0.005}, "volume_above_measured_percent": -1.2, "vCPU_hours": 0.054, "longest_run": "Our DFT code, revPBE+D3 relaxation (3 atoms, 3,888 k-points, 4 steps): 21 s on 4 vCPUs (AMD EPYC)"}, {"method": "rVV10", "program": "VASP 6.6.1", "values": {"volume": 21.05, "a": 3.729, "c": 9.082}, "minus_measured": {"volume": 1.36, "a": 0.085, "c": 0.186}, "volume_above_measured_percent": 6.9}, {"method": "vdW-DF-cx", "program": "VASP 6.6.1", "values": {"volume": 19.61, "a": 3.64, "c": 8.879}, "minus_measured": {"volume": -0.08, "a": -0.004, "c": -0.017}, "volume_above_measured_percent": -0.4}, {"method": "vdW-DF2", "program": "VASP 6.6.1", "values": {"volume": 22.73, "a": 3.839, "c": 9.252}, "minus_measured": {"volume": 3.04, "a": 0.195, "c": 0.356}, "volume_above_measured_percent": 15.4}, {"method": "vdW-DF3-opt2", "program": "VASP 6.6.1", "values": {"volume": 19.93, "a": 3.663, "c": 8.913}, "minus_measured": {"volume": 0.24, "a": 0.019, "c": 0.017}, "volume_above_measured_percent": 1.2}], "meta-GGAs": [{"method": "LAK", "program": "VASP 6.6.1", "values": {"volume": 21.33, "a": 3.743, "c": 9.132}, "minus_measured": {"volume": 1.64, "a": 0.099, "c": 0.236}, "volume_above_measured_percent": 8.3}, {"method": "MS2", "program": "VASP 6.6.1", "values": {"volume": 19.44, "a": 3.63, "c": 8.85}, "minus_measured": {"volume": -0.25, "a": -0.014, "c": -0.046}, "volume_above_measured_percent": -1.3}, {"method": "OFR2", "program": "VASP 6.6.1", "values": {"volume": 19.59, "a": 3.644, "c": 8.851}, "minus_measured": {"volume": -0.1, "a": 0.0, "c": -0.045}, "volume_above_measured_percent": -0.5}, {"method": "revTPSS", "program": "VASP 6.6.1", "values": {"volume": 19.55, "a": 3.631, "c": 8.899}, "minus_measured": {"volume": -0.14, "a": -0.013, "c": 0.003}, "volume_above_measured_percent": -0.7}, {"method": "r²SCAN", "program": "our DFT code", "values": {"volume": 20.0, "a": 3.67, "c": 8.91}, "minus_measured": {"volume": 0.31, "a": 0.026, "c": 0.014}, "volume_above_measured_percent": 1.6}, {"method": "r²SCAN", "program": "VASP 6.6.1", "values": {"volume": 20.02, "a": 3.671, "c": 8.912}, "minus_measured": {"volume": 0.33, "a": 0.027, "c": 0.016}, "volume_above_measured_percent": 1.7}, {"method": "r²SCAN+D3", "program": "our DFT code", "values": {"volume": 19.64, "a": 3.644, "c": 8.875}, "minus_measured": {"volume": -0.05, "a": 0.0, "c": -0.021}, "volume_above_measured_percent": -0.2, "vCPU_hours": 0.084, "longest_run": "Our DFT code, r²SCAN+D3 single point (3 atoms, 512 k-points, light settings): 9 s on 4 vCPUs (Intel Xeon)"}, {"method": "r²SCAN+D4", "program": "our DFT code", "values": {"volume": 19.79, "a": 3.656, "c": 8.888}, "minus_measured": {"volume": 0.1, "a": 0.012, "c": -0.008}, "volume_above_measured_percent": 0.5, "vCPU_hours": 0.096, "longest_run": "Our DFT code, r²SCAN+D4 single point (3 atoms, 512 k-points, spin-polarised, light settings): 12 s on 4 vCPUs (Intel Xeon)"}, {"method": "r²SCAN+rVV10", "program": "our DFT code", "values": {"volume": 19.65, "a": 3.645, "c": 8.877}, "minus_measured": {"volume": -0.04, "a": 0.001, "c": -0.019}, "volume_above_measured_percent": -0.2}, {"method": "SCAN", "program": "VASP 6.6.1", "values": {"volume": 19.54, "a": 3.644, "c": 8.828}, "minus_measured": {"volume": -0.15, "a": 0.0, "c": -0.068}, "volume_above_measured_percent": -0.8}], "hybrid functionals": [{"method": "B3LYP", "program": "our DFT code", "values": {"volume": 21.18, "a": 3.748, "c": 9.043}, "minus_measured": {"volume": 1.49, "a": 0.104, "c": 0.147}, "volume_above_measured_percent": 7.6, "vCPU_hours": 0.65, "longest_run": "Our DFT code, B3LYP relaxation (3 atoms, 432 k-points, 6 steps): 2.2 min on 16 vCPUs (AMD EPYC)"}, {"method": "HSE06", "program": "our DFT code", "values": {"volume": 20.09, "a": 3.672, "c": 8.944}, "minus_measured": {"volume": 0.4, "a": 0.028, "c": 0.048}, "volume_above_measured_percent": 2.1, "vCPU_hours": 0.56, "longest_run": "Our DFT code, HSE06 relaxation (3 atoms, 432 k-points, 4 steps): 89 s on 16 vCPUs (AMD EPYC)"}, {"method": "HSE06+D3", "program": "our DFT code", "values": {"volume": 19.02, "a": 3.597, "c": 8.825}, "minus_measured": {"volume": -0.67, "a": -0.047, "c": -0.071}, "volume_above_measured_percent": -3.4, "vCPU_hours": 0.67, "longest_run": "Our DFT code, HSE06+D3 relaxation (3 atoms, 432 k-points, 6 steps): 2.1 min on 16 vCPUs (AMD EPYC)"}, {"method": "HSEsol", "program": "our DFT code", "values": {"volume": 19.43, "a": 3.629, "c": 8.852}, "minus_measured": {"volume": -0.26, "a": -0.015, "c": -0.044}, "volume_above_measured_percent": -1.3, "vCPU_hours": 0.54, "longest_run": "Our DFT code, HSEsol relaxation (3 atoms, 432 k-points, 5 steps): 1.8 min on 16 vCPUs (AMD EPYC)"}, {"method": "PBE0", "program": "our DFT code", "values": {"volume": 20.09, "a": 3.671, "c": 8.945}, "minus_measured": {"volume": 0.4, "a": 0.027, "c": 0.049}, "volume_above_measured_percent": 2.1, "vCPU_hours": 0.48, "longest_run": "Our DFT code, PBE0 relaxation (3 atoms, 432 k-points, 4 steps): 92 s on 16 vCPUs (AMD EPYC)"}, {"method": "r²SCAN0", "program": "our DFT code", "values": {"volume": 19.81, "a": 3.654, "c": 8.899}, "minus_measured": {"volume": 0.12, "a": 0.01, "c": 0.003}, "volume_above_measured_percent": 0.6, "vCPU_hours": 0.47, "longest_run": "Our DFT code, r²SCAN0 relaxation (3 atoms, 432 k-points, 4 steps): 86 s on 16 vCPUs (AMD EPYC)"}, {"method": "r²SCANh", "program": "our DFT code", "values": {"volume": 19.89, "a": 3.662, "c": 8.903}, "minus_measured": {"volume": 0.2, "a": 0.018, "c": 0.007}, "volume_above_measured_percent": 1.0, "vCPU_hours": 0.59, "longest_run": "Our DFT code, r²SCANh relaxation (3 atoms, 432 k-points, 4 steps): 1.9 min on 16 vCPUs (AMD EPYC)"}]}, "without_a_value": [{"methods": ["HSE06 in VASP"], "why": "Our set-up doesn't run it."}, {"methods": ["r²SCAN in ABINIT"], "why": "Our set-up doesn't run it."}, {"methods": ["r²SCAN-L in VASP"], "why": "Our set-up doesn't run it."}]}